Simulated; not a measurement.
{"formula": "MnAl2O4", "space_group": "Fd-3m", "property": "magnetic order and moments", "units": {}, "notes": ["A real order can be non-collinear, or repeat over a longer distance than any of the few arrangements that are calculated.", "A calculated order is given here only by its sort, so an antiferromagnetic one may have another pattern than the measured one.", "The starting structure is a calculated one from the Materials Project, with 14 atoms in the primitive cell.", "The ground states with a U are in r²SCAN+U (U = 1.7 eV on Mn) and PBE+U (U = 3.9 eV on Mn).", "Each ground state has the lowest of a few collinear magnetic orders, which needn't be the real crystal's.", "A method without structure_from relaxed the crystal itself. Its time sums all of its runs on this crystal, with any search of magnetic orders. A method with structure_from starts from that ground state, whose runs its time leaves out, and so does one with relaxed_again_from, which then relaxes the crystal by its own method. Runs on elements and free atoms, which many crystals share, are mostly left out too. Machines differ, so like runs' times can differ severalfold. K-points are counted before symmetry."], "caution": "Some of these results are doubtful; see the notes after them.", "measured": [{"quantity": "magnetic order", "value": "antiferromagnetic", "conditions": "in a collinear Néel pattern, at 8 K, by elastic neutron scattering, on a single crystal", "source": "MacDougall et al., arXiv:1607.05309, 2016"}], "calculated": {"the local density approximation": [{"method": "LDA, among collinear orders", "program": "our DFT code", "values": {"magnetic order": "antiferromagnetic"}, "vCPU_hours": 0.08, "longest_run": "Our DFT code, LDA single point with band energies (14 atoms, 7×7×7 k-mesh, bands at 34 k-points, spin-polarised): 11 s on 4 vCPUs (AMD EPYC)"}], "GGAs": [{"method": "AM05, among collinear orders", "program": "VASP 6.6.1", "values": {"magnetic order": "antiferromagnetic"}}, {"method": "BLYP, among collinear orders", "program": "our DFT code", "values": {"magnetic order": "antiferromagnetic"}, "vCPU_hours": 0.077, "longest_run": "Our DFT code, BLYP single point with band energies (14 atoms, 7×7×7 k-mesh, bands at 33 k-points, spin-polarised): 12 s on 4 vCPUs (AMD EPYC)"}, {"method": "PBE, among collinear orders", "program": "our DFT code", "values": {"magnetic order": "antiferromagnetic"}, "vCPU_hours": 0.069, "longest_run": "Our DFT code, PBE single point with band energies (14 atoms, 7×7×7 k-mesh, bands at 33 k-points, spin-polarised): 10 s on 4 vCPUs (AMD EPYC)"}, {"method": "PBEsol, among collinear orders", "program": "our DFT code", "values": {"magnetic order": "antiferromagnetic"}, "vCPU_hours": 0.073, "longest_run": "Our DFT code, PBEsol single point with band energies (14 atoms, 7×7×7 k-mesh, bands at 33 k-points, spin-polarised): 11 s on 4 vCPUs (AMD EPYC)"}, {"method": "revPBE, among collinear orders", "program": "our DFT code", "values": {"magnetic order": "antiferromagnetic"}, "vCPU_hours": 0.074, "longest_run": "Our DFT code, revPBE single point with band energies (14 atoms, 7×7×7 k-mesh, bands at 33 k-points, spin-polarised): 11 s on 4 vCPUs (AMD EPYC)"}, {"method": "RPBE, among collinear orders", "program": "our DFT code", "values": {"magnetic order": "antiferromagnetic"}, "vCPU_hours": 0.081, "longest_run": "Our DFT code, RPBE single point with band energies (14 atoms, 7×7×7 k-mesh, bands at 33 k-points, spin-polarised): 12 s on 4 vCPUs (AMD EPYC)"}], "GGAs with dispersion forces": [{"method": "BEEF-vdW, among collinear orders", "program": "VASP 6.6.1", "values": {"magnetic order": "antiferromagnetic"}}, {"method": "optB86b-vdW, among collinear orders", "program": "VASP 6.6.1", "values": {"magnetic order": "antiferromagnetic"}}, {"method": "optB88-vdW, among collinear orders", "program": "VASP 6.6.1", "values": {"magnetic order": "antiferromagnetic"}}, {"method": "PBE+D3, among collinear orders", "program": "our DFT code", "caution": "Some of these results are doubtful; see the notes after them.", "values": {"magnetic order": "antiferromagnetic"}, "vCPU_hours": 0.071, "longest_run": "Our DFT code, PBE+D3 single point with band energies (14 atoms, 7×7×7 k-mesh, bands at 33 k-points, spin-polarised): 10 s on 4 vCPUs (AMD EPYC)"}, {"method": "rev-vdW-DF2, among collinear orders", "program": "VASP 6.6.1", "values": {"magnetic order": "antiferromagnetic"}}, {"method": "revPBE+D3, among collinear orders", "program": "our DFT code", "caution": "Some of these results are doubtful; see the notes after them.", "values": {"magnetic order": "antiferromagnetic"}, "vCPU_hours": 0.082, "longest_run": "Our DFT code, revPBE+D3 single point with band energies (14 atoms, 7×7×7 k-mesh, bands at 33 k-points, spin-polarised): 12 s on 4 vCPUs (AMD EPYC)"}, {"method": "rVV10, among collinear orders", "program": "VASP 6.6.1", "values": {"magnetic order": "antiferromagnetic"}}, {"method": "vdW-DF-cx, among collinear orders", "program": "VASP 6.6.1", "values": {"magnetic order": "antiferromagnetic"}}, {"method": "vdW-DF2, among collinear orders", "program": "VASP 6.6.1", "values": {"magnetic order": "antiferromagnetic"}}, {"method": "vdW-DF3-opt2, among collinear orders", "program": "VASP 6.6.1", "values": {"magnetic order": "antiferromagnetic"}}], "meta-GGAs": [{"method": "LAK, among collinear orders", "program": "VASP 6.6.1", "values": {"magnetic order": "antiferromagnetic"}}, {"method": "MS2, among collinear orders", "program": "VASP 6.6.1", "values": {"magnetic order": "antiferromagnetic"}}, {"method": "revTPSS, among collinear orders", "program": "VASP 6.6.1", "values": {"magnetic order": "antiferromagnetic"}}, {"method": "r²SCAN+D3, among collinear orders", "program": "our DFT code", "caution": "Some of these results are doubtful; see the notes after them.", "values": {"magnetic order": "antiferromagnetic"}, "vCPU_hours": 0.097, "longest_run": "Our DFT code, r²SCAN+D3 single point (14 atoms, 7×7×7 k-mesh, spin-polarised): 14 s on 4 vCPUs (Intel Xeon)"}, {"method": "r²SCAN+D4, among collinear orders", "program": "our DFT code", "values": {"magnetic order": "antiferromagnetic"}, "vCPU_hours": 0.1, "longest_run": "Our DFT code, r²SCAN+D4 single point with band energies (14 atoms, 7×7×7 k-mesh, bands at 32 k-points, spin-polarised): 14 s on 4 vCPUs (AMD EPYC)"}, {"method": "r²SCAN+rVV10, among collinear orders", "program": "our DFT code", "values": {"magnetic order": "antiferromagnetic"}, "vCPU_hours": 0.18, "longest_run": "Our DFT code, r²SCAN+rVV10 single point with band energies (14 atoms, 7×7×7 k-mesh, bands at 32 k-points, spin-polarised): 23 s on 16 vCPUs (Intel Xeon)"}, {"method": "r²SCAN, among collinear orders", "program": "our DFT code", "values": {"magnetic order": "antiferromagnetic"}, "vCPU_hours": 0.092, "longest_run": "Our DFT code, r²SCAN single point with band energies (14 atoms, 7×7×7 k-mesh, bands at 32 k-points, spin-polarised): 14 s on 4 vCPUs (AMD EPYC)"}, {"method": "r²SCAN, among collinear orders", "program": "VASP 6.6.1", "values": {"magnetic order": "antiferromagnetic"}}, {"method": "SCAN, among collinear orders", "program": "VASP 6.6.1", "values": {"magnetic order": "antiferromagnetic"}}], "functionals with a Hubbard U": [{"method": "PBE+U, among collinear orders", "program": "our DFT code", "values": {"magnetic order": "antiferromagnetic"}, "vCPU_hours": 0.077, "longest_run": "Our DFT code, PBE+U single point with band energies (14 atoms, 7×7×7 k-mesh, bands at 32 k-points, spin-polarised): 11 s on 4 vCPUs (AMD EPYC)"}, {"method": "r²SCAN+U, among collinear orders", "program": "our DFT code", "values": {"magnetic order": "antiferromagnetic"}, "vCPU_hours": 0.097, "longest_run": "Our DFT code, r²SCAN+U single point (14 atoms, 7×7×7 k-mesh, spin-polarised): 16 s on 4 vCPUs (Intel Xeon)"}], "hybrid functionals": [{"method": "B3LYP, among a few collinear orders from r²SCAN's search", "program": "our DFT code", "values": {"magnetic order": "antiferromagnetic"}, "vCPU_hours": 0.8, "longest_run": "Our DFT code, B3LYP relaxation (14 atoms, 3×3×3 k-mesh, spin-polarised, 5 steps): 37 s on 16 vCPUs (Intel Xeon)"}, {"method": "HSE06+D3, among a few collinear orders from r²SCAN's search", "program": "our DFT code", "caution": "Some of these results are doubtful; see the notes after them.", "values": {"magnetic order": "antiferromagnetic"}, "vCPU_hours": 0.86, "longest_run": "Our DFT code, HSE06+D3 single point (14 atoms, 3×3×3 k-mesh, spin-polarised): 34 s on 16 vCPUs (Intel Xeon)"}, {"method": "HSE06, among a few collinear orders from r²SCAN's search", "program": "our DFT code", "values": {"magnetic order": "antiferromagnetic"}, "vCPU_hours": 0.92, "longest_run": "Our DFT code, HSE06 single point (14 atoms, 3×3×3 k-mesh, spin-polarised): 34 s on 16 vCPUs (AMD EPYC)"}, {"method": "HSEsol, among a few collinear orders from r²SCAN's search", "program": "our DFT code", "values": {"magnetic order": "antiferromagnetic"}, "vCPU_hours": 2.7, "longest_run": "Our DFT code, HSEsol relaxation (14 atoms, 3×3×3 k-mesh, spin-polarised, 6 steps): 4.4 min on 16 vCPUs (AMD EPYC)"}, {"method": "PBE0, among a few collinear orders from r²SCAN's search", "program": "our DFT code", "values": {"magnetic order": "antiferromagnetic"}, "vCPU_hours": 0.9, "longest_run": "Our DFT code, PBE0 single point with band energies (14 atoms, 4×4×4 k-mesh, bands at 1 k-point, spin-polarised): 74 s on 16 vCPUs (Intel Xeon)"}, {"method": "r²SCAN0, among a few collinear orders from r²SCAN's search", "program": "our DFT code", "values": {"magnetic order": "antiferromagnetic"}, "vCPU_hours": 0.99, "longest_run": "Our DFT code, r²SCAN0 relaxation (14 atoms, 3×3×3 k-mesh, spin-polarised, 4 steps): 57 s on 16 vCPUs (AMD EPYC)"}, {"method": "r²SCANh, among a few collinear orders from r²SCAN's search", "program": "our DFT code", "values": {"magnetic order": "antiferromagnetic"}, "vCPU_hours": 1.6, "longest_run": "Our DFT code, r²SCANh relaxation (14 atoms, 3×3×3 k-mesh, spin-polarised, 4 steps): 2.6 min on 16 vCPUs (AMD EPYC)"}]}, "without_a_value": [{"methods": ["OFR2 in VASP"], "why": "Our set-up doesn't run it."}], "notes_on_the_results": {"notes_on_several_methods": [{"methods": ["PBE+D3, among collinear orders", "revPBE+D3, among collinear orders", "r²SCAN+D3, among collinear orders", "HSE06+D3, among a few collinear orders from r²SCAN's search"], "note": "D3's coefficients change steeply with this crystal's size, which may have given it a false cell, energy, modulus or magnetic order."}]}}